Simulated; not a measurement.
{"formula": "CoTiO3", "space_group": "R-3", "property": "cell", "units": {"volume": "Å³ per atom", "a": "Å", "c": "Å"}, "notes": ["The measured volume is a single paper's, mostly at room temperature, and other papers' can differ from it by 1 or 2%.", "A calculated cell leaves out zero-point and thermal expansion, unless its method names them.", "The starting structure is a measured one from the Crystallography Open Database, with 10 atoms in the primitive cell.", "The ground states with a U are in PBE+U (U = 3.32 eV on Co) and r²SCAN+U (U = 2.3 eV on Co and 1.4 eV on Ti).", "Each ground state has the lowest of a few collinear magnetic orders, which needn't be the real crystal's.", "A method without structure_from relaxed the crystal itself. Its time sums all of its runs on this crystal, with any search of magnetic orders. A method with structure_from starts from that ground state, whose runs its time leaves out, and so does one with relaxed_again_from, which then relaxes the crystal by its own method. Runs on elements and free atoms, which many crystals share, are mostly left out too. Machines differ, so like runs' times can differ severalfold. K-points are counted before symmetry."], "notes_on_several_methods": [{"methods": ["AM05", "PBEsol", "optB86b-vdW", "rev-vdW-DF2", "vdW-DF-cx", "vdW-DF3-opt2"], "note": "The ground state's runs didn't search the filling of the open d or f shell, so a state of lower energy, perhaps with a gap, may have been missed."}], "measured": [{"quantity": "volume", "value": 10.31, "conditions": "at an unlisted temperature", "source": "Newnham et al., Acta Crystallographica 17, 240, 1964; COD 2310633"}, {"quantity": "a", "value": 5.065, "conditions": "at an unlisted temperature", "source": "Newnham et al., Acta Crystallographica 17, 240, 1964; COD 2310633"}, {"quantity": "c", "value": 13.92, "conditions": "at an unlisted temperature", "source": "Newnham et al., Acta Crystallographica 17, 240, 1964; COD 2310633"}], "calculated": {"learned potentials": [{"method": "PET-OMATPES (a learned potential that was trained on r²SCAN), at its own relaxed structure and not DFT's", "program": "UPET 0.3.1; MACE 0.3.16; ASE 3.30", "calculation": "a look by learned potentials", "values": {"volume": 10.17}, "minus_measured": {"volume": -0.14}, "vCPU_hours": 0.59, "longest_run": "The learned potentials MACE-MPA-0, PET-MAD, PET-OMat and PET-OMATPES, relaxation in each (48 atoms): 54 s on 4 vCPUs (AMD EPYC)"}], "the local density approximation": [], "GGAs": [{"method": "AM05", "program": "VASP 6.6.1", "values": {"volume": 9.92, "a": 4.985, "c": 13.831}, "minus_measured": {"volume": -0.39, "a": -0.08, "c": -0.089}, "volume_above_measured_percent": -3.7, "magnetic_order": "ferromagnetic, undecided"}, {"method": "BLYP", "program": "our DFT code", "values": {"volume": 10.73, "a": 5.119, "c": 14.18}, "minus_measured": {"volume": 0.42, "a": 0.054, "c": 0.26}, "volume_above_measured_percent": 4.1, "magnetic_order": "antiferromagnetic", "vCPU_hours": 2.2, "longest_run": "Our DFT code, BLYP relaxation (10 atoms, 432 k-points, spin-polarised, 12 steps): 2.7 min on 16 vCPUs (Intel Xeon)"}, {"method": "PBE", "program": "VASP 6.6.1", "values": {"volume": 10.36, "a": 5.064, "c": 13.998}, "minus_measured": {"volume": 0.05, "a": -0.001, "c": 0.078}, "volume_above_measured_percent": 0.5, "magnetic_order": "antiferromagnetic"}, {"method": "PBE", "program": "our DFT code", "values": {"volume": 10.36, "a": 5.063, "c": 13.997}, "minus_measured": {"volume": 0.05, "a": -0.002, "c": 0.077}, "volume_above_measured_percent": 0.5, "magnetic_order": "antiferromagnetic", "vCPU_hours": 1.6, "longest_run": "Our DFT code, PBE single point with band energies (20 atoms, 500 k-points, bands at 119 k-points, spin-polarised): 82 s on 16 vCPUs (Intel Xeon)"}, {"method": "PBEsol", "program": "our DFT code", "values": {"volume": 9.9, "a": 4.98, "c": 13.822}, "minus_measured": {"volume": -0.41, "a": -0.085, "c": -0.098}, "volume_above_measured_percent": -4.0, "magnetic_order": "antiferromagnetic", "vCPU_hours": 5.0, "longest_run": "Our DFT code, PBEsol relaxation (40 atoms, 120 k-points, spin-polarised, 8 steps): 6.2 min on 16 vCPUs (Intel Xeon)"}, {"method": "PBEsol", "program": "VASP 6.6.1", "values": {"volume": 9.92, "a": 4.986, "c": 13.818}, "minus_measured": {"volume": -0.39, "a": -0.079, "c": -0.102}, "volume_above_measured_percent": -3.8, "magnetic_order": "antiferromagnetic, undecided"}, {"method": "revPBE", "program": "our DFT code", "values": {"volume": 10.61, "a": 5.103, "c": 14.115}, "minus_measured": {"volume": 0.3, "a": 0.038, "c": 0.195}, "volume_above_measured_percent": 2.9, "magnetic_order": "antiferromagnetic", "vCPU_hours": 1.3, "longest_run": "Our DFT code, revPBE relaxation (10 atoms, 432 k-points, spin-polarised, 9 steps): 2.2 min on 16 vCPUs (Intel Xeon)"}, {"method": "RPBE", "program": "our DFT code", "values": {"volume": 10.71, "a": 5.117, "c": 14.163}, "minus_measured": {"volume": 0.4, "a": 0.052, "c": 0.243}, "volume_above_measured_percent": 3.9, "magnetic_order": "antiferromagnetic", "vCPU_hours": 1.1, "longest_run": "Our DFT code, RPBE relaxation (10 atoms, 432 k-points, spin-polarised, 9 steps): 82 s on 16 vCPUs (Intel Xeon)"}], "GGAs with dispersion forces": [{"method": "BEEF-vdW", "program": "VASP 6.6.1", "values": {"volume": 10.57, "a": 5.103, "c": 14.053}, "minus_measured": {"volume": 0.26, "a": 0.038, "c": 0.133}, "volume_above_measured_percent": 2.5, "magnetic_order": "antiferromagnetic"}, {"method": "optB86b-vdW", "program": "VASP 6.6.1", "values": {"volume": 10.12, "a": 5.025, "c": 13.883}, "minus_measured": {"volume": -0.19, "a": -0.04, "c": -0.037}, "volume_above_measured_percent": -1.9, "magnetic_order": "antiferromagnetic, undecided"}, {"method": "optB88-vdW", "program": "VASP 6.6.1", "values": {"volume": 10.26, "a": 5.053, "c": 13.916}, "minus_measured": {"volume": -0.05, "a": -0.012, "c": -0.004}, "volume_above_measured_percent": -0.5, "magnetic_order": "antiferromagnetic"}, {"method": "PBE+D3", "program": "our DFT code", "caution": "Some of these results are doubtful; see the notes after them.", "values": {"volume": 10.15, "a": 5.033, "c": 13.873}, "minus_measured": {"volume": -0.16, "a": -0.032, "c": -0.047}, "volume_above_measured_percent": -1.6, "magnetic_order": "antiferromagnetic", "vCPU_hours": 1.4, "longest_run": "Our DFT code, PBE+D3 single point with band energies (20 atoms, 500 k-points, bands at 119 k-points, spin-polarised): 49 s on 16 vCPUs (Intel Xeon)", "notes_on_the_results": {"notes": ["D3's coefficients change steeply with this crystal's size, which may have given it a false cell, energy, modulus or magnetic order."]}}, {"method": "rev-vdW-DF2", "program": "VASP 6.6.1", "values": {"volume": 10.14, "a": 5.027, "c": 13.9}, "minus_measured": {"volume": -0.17, "a": -0.038, "c": -0.02}, "volume_above_measured_percent": -1.6, "magnetic_order": "antiferromagnetic, undecided"}, {"method": "revPBE+D3", "program": "our DFT code", "caution": "Some of these results are doubtful; see the notes after them.", "values": {"volume": 10.34, "a": 5.071, "c": 13.928}, "minus_measured": {"volume": 0.03, "a": 0.006, "c": 0.008}, "volume_above_measured_percent": 0.3, "magnetic_order": "antiferromagnetic", "vCPU_hours": 1.6, "longest_run": "Our DFT code, revPBE+D3 relaxation (10 atoms, 432 k-points, spin-polarised, 22 steps): 4.4 min on 16 vCPUs (Intel Xeon)", "notes_on_the_results": {"notes": ["D3's coefficients change steeply with this crystal's size, which may have given it a false cell, energy, modulus or magnetic order."]}}, {"method": "rVV10", "program": "VASP 6.6.1", "values": {"volume": 10.49, "a": 5.096, "c": 13.991}, "minus_measured": {"volume": 0.18, "a": 0.031, "c": 0.071}, "volume_above_measured_percent": 1.7, "magnetic_order": "antiferromagnetic"}, {"method": "vdW-DF-cx", "program": "VASP 6.6.1", "values": {"volume": 10.0, "a": 5.004, "c": 13.836}, "minus_measured": {"volume": -0.31, "a": -0.061, "c": -0.084}, "volume_above_measured_percent": -3.0, "magnetic_order": "antiferromagnetic, undecided"}, {"method": "vdW-DF2", "program": "VASP 6.6.1", "values": {"volume": 10.99, "a": 5.169, "c": 14.248}, "minus_measured": {"volume": 0.68, "a": 0.104, "c": 0.328}, "volume_above_measured_percent": 6.6, "magnetic_order": "antiferromagnetic"}, {"method": "vdW-DF3-opt2", "program": "VASP 6.6.1", "values": {"volume": 10.09, "a": 5.019, "c": 13.877}, "minus_measured": {"volume": -0.22, "a": -0.046, "c": -0.043}, "volume_above_measured_percent": -2.1, "magnetic_order": "antiferromagnetic, undecided"}], "meta-GGAs": [{"method": "LAK", "program": "VASP 6.6.1", "values": {"volume": 10.51, "a": 5.098, "c": 14.005}, "minus_measured": {"volume": 0.2, "a": 0.033, "c": 0.085}, "volume_above_measured_percent": 1.9, "magnetic_order": "antiferromagnetic"}, {"method": "MS2", "program": "VASP 6.6.1", "values": {"volume": 10.2, "a": 5.062, "c": 13.791}, "minus_measured": {"volume": -0.11, "a": -0.003, "c": -0.129}, "volume_above_measured_percent": -1.0, "magnetic_order": "antiferromagnetic"}, {"method": "revTPSS", "program": "VASP 6.6.1", "values": {"volume": 10.23, "a": 5.065, "c": 13.81}, "minus_measured": {"volume": -0.08, "a": 0.0, "c": -0.11}, "volume_above_measured_percent": -0.8, "magnetic_order": "antiferromagnetic"}, {"method": "r²SCAN", "program": "our DFT code", "values": {"volume": 10.19, "a": 5.052, "c": 13.833}, "minus_measured": {"volume": -0.12, "a": -0.013, "c": -0.087}, "volume_above_measured_percent": -1.1, "magnetic_order": "antiferromagnetic", "vCPU_hours": 0.72, "longest_run": "Our DFT code, r²SCAN single point (20 atoms, 32 k-points, spin-polarised, light settings): 60 s on 4 vCPUs (Intel Xeon)"}, {"method": "r²SCAN", "program": "VASP 6.6.1", "values": {"volume": 10.19, "a": 5.052, "c": 13.83}, "minus_measured": {"volume": -0.12, "a": -0.013, "c": -0.09}, "volume_above_measured_percent": -1.1, "magnetic_order": "antiferromagnetic"}, {"method": "r²SCAN", "program": "ABINIT 10.8.3", "values": {"volume": 10.22, "a": 5.058, "c": 13.843}, "minus_measured": {"volume": -0.09, "a": -0.007, "c": -0.077}, "volume_above_measured_percent": -0.8, "magnetic_order": "antiferromagnetic"}, {"method": "r²SCAN+D3", "program": "our DFT code", "values": {"volume": 10.1, "a": 5.039, "c": 13.774}, "minus_measured": {"volume": -0.21, "a": -0.026, "c": -0.146}, "volume_above_measured_percent": -2.0, "magnetic_order": "antiferromagnetic", "vCPU_hours": 0.73, "longest_run": "Our DFT code, r²SCAN+D3 relaxation (10 atoms, 98 k-points, spin-polarised, 8 steps): 40 s on 16 vCPUs (Intel Xeon)"}, {"method": "r²SCAN+D4", "program": "our DFT code", "values": {"volume": 10.13, "a": 5.043, "c": 13.792}, "minus_measured": {"volume": -0.18, "a": -0.022, "c": -0.128}, "volume_above_measured_percent": -1.8, "magnetic_order": "antiferromagnetic", "vCPU_hours": 1.1, "longest_run": "Our DFT code, r²SCAN+D4 single point (20 atoms, 32 k-points, spin-polarised, light settings): 63 s on 4 vCPUs (Intel Xeon)"}, {"method": "r²SCAN+rVV10", "program": "our DFT code", "values": {"volume": 10.11, "a": 5.042, "c": 13.772}, "minus_measured": {"volume": -0.2, "a": -0.023, "c": -0.148}, "volume_above_measured_percent": -2.0, "magnetic_order": "antiferromagnetic", "vCPU_hours": 1.4, "longest_run": "Our DFT code, r²SCAN+rVV10 relaxation (10 atoms, 98 k-points, spin-polarised, 8 steps): 76 s on 16 vCPUs (Intel Xeon)"}], "functionals with a Hubbard U": [{"method": "PBE+U", "program": "our DFT code", "values": {"volume": 10.62, "a": 5.112, "c": 14.073}, "minus_measured": {"volume": 0.31, "a": 0.047, "c": 0.153}, "volume_above_measured_percent": 3.0, "magnetic_order": "antiferromagnetic", "vCPU_hours": 0.65, "longest_run": "Our DFT code, PBE+U relaxation (10 atoms, 98 k-points, spin-polarised, 8 steps): 54 s on 4 vCPUs (Intel Xeon)"}, {"method": "r²SCAN+U", "program": "our DFT code", "values": {"volume": 10.35, "a": 5.08, "c": 13.897}, "minus_measured": {"volume": 0.04, "a": 0.015, "c": -0.023}, "volume_above_measured_percent": 0.4, "magnetic_order": "antiferromagnetic", "vCPU_hours": 1.1, "longest_run": "Our DFT code, r²SCAN+U single point (20 atoms, 32 k-points, spin-polarised, light settings): 68 s on 4 vCPUs (Intel Xeon)"}], "hybrid functionals": [{"method": "B3LYP", "program": "our DFT code", "values": {"volume": 10.54, "a": 5.096, "c": 14.06}, "minus_measured": {"volume": 0.23, "a": 0.031, "c": 0.14}, "volume_above_measured_percent": 2.2, "magnetic_order": "antiferromagnetic", "vCPU_hours": 14, "longest_run": "Our DFT code, B3LYP relaxation (20 atoms, 32 k-points, spin-polarised, 7 steps): 25 min on 16 vCPUs (Intel Xeon)"}, {"method": "HSE06", "program": "our DFT code", "values": {"volume": 10.26, "a": 5.057, "c": 13.898}, "minus_measured": {"volume": -0.05, "a": -0.008, "c": -0.022}, "volume_above_measured_percent": -0.5, "magnetic_order": "antiferromagnetic", "vCPU_hours": 5.8, "longest_run": "Our DFT code, HSE06 relaxation (20 atoms, 32 k-points, spin-polarised, 6 steps): 6.6 min on 16 vCPUs (Intel Xeon)"}, {"method": "HSE06+D3", "program": "our DFT code", "caution": "Some of these results are doubtful; see the notes after them.", "values": {"volume": 10.04, "a": 5.027, "c": 13.757}, "minus_measured": {"volume": -0.27, "a": -0.038, "c": -0.163}, "volume_above_measured_percent": -2.6, "magnetic_order": "antiferromagnetic", "vCPU_hours": 13, "longest_run": "Our DFT code, HSE06+D3 relaxation (20 atoms, 32 k-points, spin-polarised, 6 steps): 26 min on 16 vCPUs (Intel Xeon)", "notes_on_the_results": {"notes": ["D3's coefficients change steeply with this crystal's size, which may have given it a false cell, energy, modulus or magnetic order."]}}, {"method": "HSEsol", "program": "our DFT code", "values": {"volume": 9.98, "a": 5.016, "c": 13.736}, "minus_measured": {"volume": -0.33, "a": -0.049, "c": -0.184}, "volume_above_measured_percent": -3.2, "magnetic_order": "antiferromagnetic", "vCPU_hours": 7.7, "longest_run": "Our DFT code, HSEsol relaxation (20 atoms, 32 k-points, spin-polarised, 6 steps): 17 min on 16 vCPUs (Intel Xeon)"}, {"method": "PBE0", "program": "our DFT code", "values": {"volume": 10.26, "a": 5.057, "c": 13.895}, "minus_measured": {"volume": -0.05, "a": -0.008, "c": -0.025}, "volume_above_measured_percent": -0.5, "magnetic_order": "antiferromagnetic", "vCPU_hours": 6.3, "longest_run": "Our DFT code, PBE0 relaxation (20 atoms, 32 k-points, spin-polarised, 6 steps): 5.8 min on 16 vCPUs (AMD EPYC)"}, {"method": "r²SCAN0", "program": "our DFT code", "values": {"volume": 10.15, "a": 5.042, "c": 13.828}, "minus_measured": {"volume": -0.16, "a": -0.023, "c": -0.092}, "volume_above_measured_percent": -1.6, "magnetic_order": "antiferromagnetic", "vCPU_hours": 7.1, "longest_run": "Our DFT code, r²SCAN0 relaxation (20 atoms, 32 k-points, spin-polarised, 6 steps): 6.7 min on 16 vCPUs (Intel Xeon)"}, {"method": "r²SCANh", "program": "our DFT code", "values": {"volume": 10.18, "a": 5.049, "c": 13.836}, "minus_measured": {"volume": -0.13, "a": -0.016, "c": -0.084}, "volume_above_measured_percent": -1.2, "magnetic_order": "antiferromagnetic", "vCPU_hours": 4.4, "longest_run": "Our DFT code, r²SCANh relaxation (20 atoms, 32 k-points, spin-polarised, 4 steps): 3.8 min on 16 vCPUs (AMD EPYC)"}]}, "without_a_value": [{"methods": ["SCAN in VASP"], "why": "Our set-up doesn't run it."}, {"methods": ["r²SCAN-L in VASP"], "why": "Our set-up doesn't run it."}, {"methods": ["OFR2 in VASP"], "why": "Our set-up doesn't run it."}]}